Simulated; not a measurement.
{"formula": "SmAlO3", "space_group": "Pnma", "property": "permittivity and refractive index", "units": {}, "notes": ["A static permittivity can change greatly with temperature where a phonon is soft.", "The starting structure is a measured one from the Crystallography Open Database, with 20 atoms in the primitive cell.", "Our PAW files hold the 4f electrons of Sm in the core, as those of a trivalent ion, so its 4f moments and levels are left out unless a method treats that shell by name.", "A method without structure_from relaxed the crystal itself. Its time sums all of its runs on this crystal, with any search of magnetic orders. A method with structure_from starts from that ground state, whose runs its time leaves out, and so does one with relaxed_again_from, which then relaxes the crystal by its own method. Runs on elements and free atoms, which many crystals share, are mostly left out too. Machines differ, so like runs' times can differ severalfold. K-points are counted before symmetry."], "notes_on_several_methods": [{"methods": ["B3LYP", "HSE06", "HSE06+D3", "HSEsol", "PBE0", "r²SCAN0", "r²SCANh"], "note": "The force constants come from a coarser k-mesh than usual, and are corrected by the change that r²SCAN shows between the two."}], "caution": "Some of these results are doubtful; see the notes after them.", "measured": [{"quantity": "static permittivity", "value": 20.22, "conditions": "by microwave dielectric measurement, on a dense polycrystal", "source": "Li et al., Journal of Advanced Ceramics, 2020"}], "calculated": {"the local density approximation": [{"method": "LDA", "program": "our DFT code", "structure_from": "LDA", "calculation": "the dielectric response", "values": {"static permittivity": 18.5}, "details": {"static permittivity": "a mean over directions, with 20.2 along a, 17.4 along b and 17.9 along c of the calculated Pnma cell"}, "minus_measured": {"static permittivity": -1.7}, "vCPU_hours": 0.27, "longest_run": "Our DFT code, LDA DFPT Γ-point phonons, permittivity and Born charges with their ground state (20 atoms, 54 k-points, 96-point k-mesh for the field's response in a reduced basis): 61 s on 16 vCPUs (AMD EPYC)"}], "GGAs": [{"method": "BLYP", "program": "our DFT code", "structure_from": "BLYP", "calculation": "the dielectric response", "values": {"static permittivity": 21.3}, "details": {"static permittivity": "a mean over directions, with 22 along a, 20.5 along b and 21.5 along c of the calculated Pnma cell"}, "minus_measured": {"static permittivity": 1.1}, "vCPU_hours": 0.24, "longest_run": "Our DFT code, BLYP DFPT Γ-point phonons, permittivity and Born charges with their ground state (20 atoms, 36 k-points, 144-point k-mesh for the field's response in a reduced basis): 54 s on 16 vCPUs (AMD EPYC)"}, {"method": "PBE", "program": "our DFT code", "structure_from": "PBE", "calculation": "the dielectric response", "values": {"static permittivity": 20.4}, "details": {"static permittivity": "a mean over directions, with 21.5 along a, 19.4 along b and 20.2 along c of the calculated Pnma cell"}, "minus_measured": {"static permittivity": 0.2}, "vCPU_hours": 0.88, "longest_run": "Our DFT code, PBE DFPT Γ-point phonons, permittivity and Born charges with their ground state (20 atoms, 54 k-points, 96-point k-mesh for the field's response in a reduced basis): 3.3 min on 16 vCPUs (AMD EPYC)"}, {"method": "PBEsol", "program": "our DFT code", "structure_from": "PBEsol", "calculation": "the dielectric response", "values": {"static permittivity": 19.1}, "details": {"static permittivity": "a mean over directions, with 20.5 along a, 18 along b and 18.7 along c of the calculated Pnma cell"}, "minus_measured": {"static permittivity": -1.1}, "vCPU_hours": 0.29, "longest_run": "Our DFT code, PBEsol DFPT Γ-point phonons, permittivity and Born charges with their ground state (20 atoms, 54 k-points, 96-point k-mesh for the field's response in a reduced basis): 66 s on 16 vCPUs (AMD EPYC)"}, {"method": "revPBE", "program": "our DFT code", "structure_from": "revPBE", "calculation": "the dielectric response", "values": {"static permittivity": 21.1}, "details": {"static permittivity": "a mean over directions, with 21.8 along a, 20.1 along b and 21.2 along c of the calculated Pnma cell"}, "minus_measured": {"static permittivity": 0.9}, "vCPU_hours": 0.32, "longest_run": "Our DFT code, revPBE DFPT Γ-point phonons, permittivity and Born charges with their ground state (20 atoms, 36 k-points, 144-point k-mesh for the field's response in a reduced basis): 72 s on 16 vCPUs (AMD EPYC)"}, {"method": "RPBE", "program": "our DFT code", "structure_from": "RPBE", "calculation": "the dielectric response", "values": {"static permittivity": 21.4}, "details": {"static permittivity": "a mean over directions, with 22.1 along a, 20.5 along b and 21.6 along c of the calculated Pnma cell"}, "minus_measured": {"static permittivity": 1.2}, "vCPU_hours": 0.68, "longest_run": "Our DFT code, RPBE DFPT Γ-point phonons, permittivity and Born charges with their ground state (20 atoms, 36 k-points, 144-point k-mesh for the field's response in a reduced basis): 2.5 min on 16 vCPUs (AMD EPYC)"}], "GGAs with dispersion forces": [{"method": "PBE+D3", "program": "our DFT code", "structure_from": "PBE+D3", "calculation": "the dielectric response", "values": {"static permittivity": 19.5}, "details": {"static permittivity": "a mean over directions, with 21 along a, 18.4 along b and 19 along c of the calculated Pnma cell"}, "minus_measured": {"static permittivity": -0.7}, "vCPU_hours": 0.26, "longest_run": "Our DFT code, PBE+D3 DFPT Γ-point phonons, permittivity and Born charges with their ground state (20 atoms, 54 k-points, 96-point k-mesh for the field's response in a reduced basis): 59 s on 16 vCPUs (AMD EPYC)"}, {"method": "revPBE+D3", "program": "our DFT code", "structure_from": "revPBE+D3", "calculation": "the dielectric response", "values": {"static permittivity": 19.2}, "details": {"static permittivity": "a mean over directions, with 20.8 along a, 18.2 along b and 18.7 along c of the calculated Pnma cell"}, "minus_measured": {"static permittivity": -1.0}, "vCPU_hours": 0.32, "longest_run": "Our DFT code, revPBE+D3 DFPT Γ-point phonons, permittivity and Born charges with their ground state (20 atoms, 54 k-points, 96-point k-mesh for the field's response in a reduced basis): 73 s on 16 vCPUs (AMD EPYC)"}], "meta-GGAs": [{"method": "r²SCAN", "program": "our DFT code", "structure_from": "r²SCAN", "calculation": "the dielectric response", "values": {"static permittivity": 19.2}, "details": {"static permittivity": "a mean over directions, with 21 along a, 18.1 along b and 18.5 along c of the calculated Pnma cell"}, "minus_measured": {"static permittivity": -1.0}, "vCPU_hours": 0.5, "longest_run": "Our DFT code, r²SCAN DFPT Γ-point phonons, permittivity and Born charges with their ground state (20 atoms, 54 k-points): 1.9 min on 16 vCPUs (AMD EPYC)"}, {"method": "r²SCAN", "program": "VASP 6.6.1", "structure_from": "r²SCAN", "calculation": "the dielectric response", "notes": ["VASP calculated the response to a field from finite fields, and the vibrations at Γ from displacements in r²SCAN, for the crystal as our DFT code relaxed it."], "values": {"static permittivity": 19.2}, "details": {"static permittivity": "a mean over directions, with 21 along a, 18.1 along b and 18.6 along c of the calculated Pnma cell"}, "minus_measured": {"static permittivity": -1.0}}, {"method": "r²SCAN+D3", "program": "our DFT code", "structure_from": "r²SCAN+D3", "calculation": "the dielectric response", "values": {"static permittivity": 18.9}, "details": {"static permittivity": "a mean over directions, with 20.9 along a, 17.7 along b and 17.9 along c of the calculated Pnma cell"}, "minus_measured": {"static permittivity": -1.3}, "vCPU_hours": 0.66, "longest_run": "Our DFT code, r²SCAN+D3 DFPT Γ-point phonons, permittivity and Born charges with their ground state (20 atoms, 54 k-points): 2.5 min on 16 vCPUs (AMD EPYC)"}, {"method": "r²SCAN+D4", "program": "our DFT code", "structure_from": "r²SCAN+D4", "calculation": "the dielectric response", "values": {"static permittivity": 18.9}, "details": {"static permittivity": "a mean over directions, with 20.8 along a, 17.8 along b and 18.1 along c of the calculated Pnma cell"}, "minus_measured": {"static permittivity": -1.3}, "vCPU_hours": 0.41, "longest_run": "Our DFT code, r²SCAN+D4 finite-difference Γ-point phonons with their ground state (20 atoms, 54 k-points): 56 s on 16 vCPUs (AMD EPYC)"}, {"method": "r²SCAN+rVV10", "program": "our DFT code", "structure_from": "r²SCAN+rVV10", "calculation": "the dielectric response", "values": {"static permittivity": 18.9}, "details": {"static permittivity": "a mean over directions, with 20.9 along a, 17.7 along b and 17.9 along c of the calculated Pnma cell"}, "minus_measured": {"static permittivity": -1.3}, "vCPU_hours": 2.0, "longest_run": "Our DFT code, r²SCAN+rVV10 finite-difference Γ-point phonons with their ground state (20 atoms, 54 k-points): 6.8 min on 16 vCPUs (Intel Xeon)"}], "hybrid functionals": [{"method": "B3LYP", "program": "our DFT code", "structure_from": "B3LYP", "calculation": "the dielectric response", "values": {"static permittivity": 19.6}, "details": {"static permittivity": "a mean over directions, with 20.4 along a, 18.9 along b and 19.4 along c of the calculated Pnma cell"}, "minus_measured": {"static permittivity": -0.6}, "vCPU_hours": 4.6, "longest_run": "Our DFT code, B3LYP DFPT Γ-point phonons with their ground state (20 atoms, 24 k-points): 12 min on 16 vCPUs (AMD EPYC)"}, {"method": "HSE06", "program": "our DFT code", "structure_from": "HSE06", "calculation": "the dielectric response", "caution": "Some of these results are doubtful; see the notes after them.", "values": {"static permittivity": 18.7}, "details": {"static permittivity": "a mean over directions, with 19.8 along a, 17.9 along b and 18.3 along c of the calculated Pnma cell"}, "minus_measured": {"static permittivity": -1.5}, "vCPU_hours": 6.1, "longest_run": "Our DFT code, HSE06 DFPT Γ-point phonons with their ground state (20 atoms, 24 k-points): 12 min on 16 vCPUs (AMD EPYC)"}, {"method": "HSE06+D3", "program": "our DFT code", "structure_from": "HSE06+D3", "calculation": "the dielectric response", "caution": "Some of these results are doubtful; see the notes after them.", "values": {"static permittivity": 17.7}, "details": {"static permittivity": "a mean over directions, with 19.4 along a, 16.9 along b and 16.9 along c of the calculated Pnma cell"}, "minus_measured": {"static permittivity": -2.5}, "vCPU_hours": 6.3, "longest_run": "Our DFT code, HSE06 DFPT permittivity and Born charges with their ground state (20 atoms, 18 k-points): 10 min on 16 vCPUs (AMD EPYC)"}, {"method": "HSEsol", "program": "our DFT code", "structure_from": "HSEsol", "calculation": "the dielectric response", "caution": "Some of these results are doubtful; see the notes after them.", "values": {"static permittivity": 17.9}, "details": {"static permittivity": "a mean over directions, with 19.3 along a, 17.1 along b and 17.4 along c of the calculated Pnma cell"}, "minus_measured": {"static permittivity": -2.3}, "vCPU_hours": 5.7, "longest_run": "Our DFT code, HSEsol DFPT Γ-point phonons with their ground state (20 atoms, 24 k-points): 12 min on 16 vCPUs (AMD EPYC)"}, {"method": "PBE0", "program": "our DFT code", "structure_from": "PBE0", "calculation": "the dielectric response", "caution": "Some of these results are doubtful; see the notes after them.", "values": {"static permittivity": 18.6}, "details": {"static permittivity": "a mean over directions, with 19.8 along a, 17.9 along b and 18.2 along c of the calculated Pnma cell"}, "minus_measured": {"static permittivity": -1.6}, "vCPU_hours": 5.0, "longest_run": "Our DFT code, PBE0 DFPT Γ-point phonons with their ground state (20 atoms, 24 k-points): 12 min on 16 vCPUs (AMD EPYC)"}, {"method": "r²SCAN0", "program": "our DFT code", "structure_from": "r²SCAN0", "calculation": "the dielectric response", "caution": "Some of these results are doubtful; see the notes after them.", "values": {"static permittivity": 18.1}, "details": {"static permittivity": "a mean over directions, with 19.8 along a, 17.3 along b and 17.3 along c of the calculated Pnma cell"}, "minus_measured": {"static permittivity": -2.1}, "vCPU_hours": 4.7, "longest_run": "Our DFT code, r²SCAN0 DFPT Γ-point phonons with their ground state (20 atoms, 24 k-points): 12 min on 16 vCPUs (AMD EPYC)"}, {"method": "r²SCANh", "program": "our DFT code", "structure_from": "r²SCANh", "calculation": "the dielectric response", "caution": "Some of these results are doubtful; see the notes after them.", "values": {"static permittivity": 18.7}, "details": {"static permittivity": "a mean over directions, with 20.5 along a, 17.7 along b and 18 along c of the calculated Pnma cell"}, "minus_measured": {"static permittivity": -1.5}, "vCPU_hours": 7.2, "longest_run": "Our DFT code, r²SCANh DFPT Γ-point phonons with their ground state (20 atoms, 24 k-points): 21 min on 16 vCPUs (AMD EPYC)"}]}, "notes_on_the_results": {"notes_on_several_methods": [{"methods": ["HSE06", "HSE06+D3", "HSEsol", "PBE0", "r²SCAN0", "r²SCANh"], "note": "The field's k-mesh was a little too coarse. So the response is corrected by two thirds of the change that r²SCAN shows from that mesh to a converged one, since HSE06's electronic permittivity changed by about that share in our tests."}]}}